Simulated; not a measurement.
{"formula": "SiC", "space_group": "F-43m", "property": "cell", "units": {"volume": "Å³ per atom", "a": "Å"}, "notes": ["The measured volume is a single paper's, mostly at room temperature, and other papers' can differ from it by 1 or 2%.", "A calculated cell leaves out zero-point and thermal expansion, unless its method names them.", "The starting structure is a measured one from the Crystallography Open Database, with 2 atoms in the primitive cell.", "A method without structure_from relaxed the crystal itself. Its time sums all of its runs on this crystal, with any search of magnetic orders. A method with structure_from starts from that ground state, whose runs its time leaves out, and so does one with relaxed_again_from, which then relaxes the crystal by its own method. Runs on elements and free atoms, which many crystals share, are mostly left out too. Machines differ, so like runs' times can differ severalfold. K-points are counted before symmetry."], "measured": [{"quantity": "volume", "value": 10.35, "conditions": "at an unlisted temperature", "source": "Burdick and Owen, Journal of the American Chemical Society, 1918; COD 1011031", "remark": "Cells that old were often given in kX units, and so may be 0.2% too short."}, {"quantity": "a", "value": 4.358, "conditions": "at an unlisted temperature", "source": "Burdick and Owen, Journal of the American Chemical Society, 1918; COD 1011031"}], "calculated": {"the local density approximation": [{"method": "LDA", "program": "our DFT code", "values": {"volume": 10.14, "a": 4.329}, "minus_measured": {"volume": -0.21, "a": -0.029}, "volume_above_measured_percent": -2.0, "vCPU_hours": 0.0089, "longest_run": "Our DFT code, LDA relaxation (2 atoms, 432 k-points, 5 steps): 2 s on 4 vCPUs (Intel Xeon)"}], "GGAs": [{"method": "AM05", "program": "VASP 6.6.1", "values": {"volume": 10.34, "a": 4.356}, "minus_measured": {"volume": -0.01, "a": -0.002}, "volume_above_measured_percent": -0.1}, {"method": "BLYP", "program": "our DFT code", "values": {"volume": 10.73, "a": 4.412}, "minus_measured": {"volume": 0.38, "a": 0.054}, "volume_above_measured_percent": 3.7, "vCPU_hours": 0.01, "longest_run": "Our DFT code, BLYP relaxation (2 atoms, 432 k-points, 5 steps): 2 s on 4 vCPUs (Intel Xeon)"}, {"method": "PBE", "program": "our DFT code", "values": {"volume": 10.5, "a": 4.38}, "minus_measured": {"volume": 0.15, "a": 0.022}, "volume_above_measured_percent": 1.5, "vCPU_hours": 0.0089, "longest_run": "Our DFT code, PBE relaxation (2 atoms, 432 k-points, 5 steps): 2 s on 4 vCPUs (Intel Xeon)"}, {"method": "PBEsol", "program": "our DFT code", "values": {"volume": 10.34, "a": 4.357}, "minus_measured": {"volume": -0.01, "a": -0.001}, "volume_above_measured_percent": -0.1, "vCPU_hours": 0.01, "longest_run": "Our DFT code, PBEsol single point with band energies (2 atoms, 432 k-points, bands at 20 k-points): 2 s on 4 vCPUs (Intel Xeon)"}, {"method": "revPBE", "program": "our DFT code", "values": {"volume": 10.62, "a": 4.396}, "minus_measured": {"volume": 0.27, "a": 0.038}, "volume_above_measured_percent": 2.7, "vCPU_hours": 0.014, "longest_run": "Our DFT code, revPBE relaxation (2 atoms, 432 k-points, 5 steps): 6 s on 4 vCPUs (Intel Xeon)"}, {"method": "RPBE", "program": "our DFT code", "values": {"volume": 10.66, "a": 4.402}, "minus_measured": {"volume": 0.31, "a": 0.044}, "volume_above_measured_percent": 3.0, "vCPU_hours": 0.0089, "longest_run": "Our DFT code, RPBE single point (2 atoms, 12×12×12 k-mesh): 2 s on 4 vCPUs (Intel Xeon)"}, {"method": "PBEsol, at 300 K with vibrations, on the crystal relaxed again in that", "program": "Our DFT code; the learned potential PET-OMAD; the learned potential PET-MAD; the learned potential PET-OMat", "relaxed_again_from": "r²SCAN", "calculation": "quasi-harmonic phonons", "notes": ["Learned potentials only chose its wavevectors and screened its stability."], "values": {"volume": 10.43}, "details": {"volume": "and 10.34 without them"}, "minus_measured": {"volume": 0.08}, "vCPU_hours": 0.31, "longest_run": "Our DFT code, PBEsol single point (8 atoms, 300 k-points): 16 s on 4 vCPUs (Intel Xeon)"}], "GGAs with dispersion forces": [{"method": "BEEF-vdW", "program": "VASP 6.6.1", "values": {"volume": 10.45, "a": 4.372}, "minus_measured": {"volume": 0.1, "a": 0.014}, "volume_above_measured_percent": 1.0}, {"method": "optB86b-vdW", "program": "VASP 6.6.1", "values": {"volume": 10.46, "a": 4.374}, "minus_measured": {"volume": 0.11, "a": 0.016}, "volume_above_measured_percent": 1.1}, {"method": "optB88-vdW", "program": "VASP 6.6.1", "values": {"volume": 10.51, "a": 4.381}, "minus_measured": {"volume": 0.16, "a": 0.023}, "volume_above_measured_percent": 1.6}, {"method": "PBE+D3", "program": "our DFT code", "values": {"volume": 10.28, "a": 4.349}, "minus_measured": {"volume": -0.07, "a": -0.009}, "volume_above_measured_percent": -0.6, "vCPU_hours": 0.01, "longest_run": "Our DFT code, PBE+D3 relaxation (2 atoms, 432 k-points, 4 steps): 2 s on 4 vCPUs (Intel Xeon)"}, {"method": "rev-vdW-DF2", "program": "VASP 6.6.1", "values": {"volume": 10.45, "a": 4.373}, "minus_measured": {"volume": 0.1, "a": 0.015}, "volume_above_measured_percent": 1.0}, {"method": "revPBE+D3", "program": "our DFT code", "values": {"volume": 10.17, "a": 4.333}, "minus_measured": {"volume": -0.18, "a": -0.025}, "volume_above_measured_percent": -1.7, "vCPU_hours": 0.011, "longest_run": "Our DFT code, revPBE+D3 relaxation (2 atoms, 432 k-points, 5 steps): 2 s on 4 vCPUs (Intel Xeon)"}, {"method": "rVV10", "program": "VASP 6.6.1", "values": {"volume": 10.6, "a": 4.394}, "minus_measured": {"volume": 0.25, "a": 0.036}, "volume_above_measured_percent": 2.5}, {"method": "vdW-DF-cx", "program": "VASP 6.6.1", "values": {"volume": 10.43, "a": 4.369}, "minus_measured": {"volume": 0.08, "a": 0.011}, "volume_above_measured_percent": 0.8}, {"method": "vdW-DF2", "program": "VASP 6.6.1", "values": {"volume": 10.82, "a": 4.424}, "minus_measured": {"volume": 0.47, "a": 0.066}, "volume_above_measured_percent": 4.6}, {"method": "vdW-DF3-opt2", "program": "VASP 6.6.1", "values": {"volume": 10.42, "a": 4.369}, "minus_measured": {"volume": 0.07, "a": 0.011}, "volume_above_measured_percent": 0.8}], "meta-GGAs": [{"method": "LAK", "program": "VASP 6.6.1", "values": {"volume": 10.41, "a": 4.367}, "minus_measured": {"volume": 0.06, "a": 0.009}, "volume_above_measured_percent": 0.6}, {"method": "MS2", "program": "VASP 6.6.1", "values": {"volume": 10.31, "a": 4.352}, "minus_measured": {"volume": -0.04, "a": -0.006}, "volume_above_measured_percent": -0.4}, {"method": "OFR2", "program": "VASP 6.6.1", "values": {"volume": 10.43, "a": 4.37}, "minus_measured": {"volume": 0.08, "a": 0.012}, "volume_above_measured_percent": 0.8}, {"method": "revTPSS", "program": "VASP 6.6.1", "values": {"volume": 10.34, "a": 4.357}, "minus_measured": {"volume": -0.01, "a": -0.001}, "volume_above_measured_percent": -0.1}, {"method": "r²SCAN", "program": "our DFT code", "values": {"volume": 10.33, "a": 4.356}, "minus_measured": {"volume": -0.02, "a": -0.002}, "volume_above_measured_percent": -0.1, "vCPU_hours": 0.01, "longest_run": "Our DFT code, r²SCAN single point (2 atoms, 432 k-points, spin-polarised): 2 s on 4 vCPUs (Intel Xeon 6975P-C)"}, {"method": "r²SCAN", "program": "VASP 6.6.1", "values": {"volume": 10.33, "a": 4.355}, "minus_measured": {"volume": -0.02, "a": -0.003}, "volume_above_measured_percent": -0.2}, {"method": "r²SCAN+D3", "program": "our DFT code", "values": {"volume": 10.23, "a": 4.342}, "minus_measured": {"volume": -0.12, "a": -0.016}, "volume_above_measured_percent": -1.1, "vCPU_hours": 0.011, "longest_run": "Our DFT code, r²SCAN+D3 relaxation (2 atoms, 432 k-points, 4 steps): 2 s on 4 vCPUs (Intel Xeon)"}, {"method": "r²SCAN+D4", "program": "our DFT code", "values": {"volume": 10.27, "a": 4.347}, "minus_measured": {"volume": -0.08, "a": -0.011}, "volume_above_measured_percent": -0.8, "vCPU_hours": 0.017, "longest_run": "Our DFT code, r²SCAN+D4 single point (2 atoms, 432 k-points, spin-polarised): 4 s on 4 vCPUs (Intel Xeon)"}, {"method": "r²SCAN+rVV10", "program": "our DFT code", "values": {"volume": 10.3, "a": 4.352}, "minus_measured": {"volume": -0.05, "a": -0.006}, "volume_above_measured_percent": -0.4, "vCPU_hours": 0.017, "longest_run": "Our DFT code, r²SCAN+rVV10 relaxation (2 atoms, 432 k-points, 4 steps): 6 s on 4 vCPUs (Intel Xeon)"}, {"method": "r²SCAN-L", "program": "VASP 6.6.1", "values": {"volume": 10.33, "a": 4.356}, "minus_measured": {"volume": -0.02, "a": -0.002}, "volume_above_measured_percent": -0.2}, {"method": "SCAN", "program": "VASP 6.6.1", "values": {"volume": 10.3, "a": 4.352}, "minus_measured": {"volume": -0.05, "a": -0.006}, "volume_above_measured_percent": -0.4}, {"method": "r²SCAN, at 300 K with vibrations", "program": "Our DFT code; the learned potential PET-OMAD; the learned potential PET-MAD; the learned potential PET-OMat", "structure_from": "r²SCAN", "calculation": "quasi-harmonic phonons", "notes": ["Learned potentials only chose its wavevectors and screened its stability."], "values": {"volume": 10.43}, "details": {"volume": "and 10.33 without them"}, "minus_measured": {"volume": 0.08}, "vCPU_hours": 0.48, "longest_run": "Our DFT code, r²SCAN single point (8 atoms, 300 k-points): 31 s on 4 vCPUs (Intel Xeon)"}], "hybrid functionals": [{"method": "B3LYP", "program": "our DFT code", "values": {"volume": 10.47, "a": 4.375}, "minus_measured": {"volume": 0.12, "a": 0.017}, "volume_above_measured_percent": 1.2, "vCPU_hours": 0.071, "longest_run": "Our DFT code, B3LYP single point with band energies (2 atoms, 432 k-points, bands at 1 k-point): 8 s on 16 vCPUs (Intel Xeon)"}, {"method": "HSE06", "program": "our DFT code", "values": {"volume": 10.28, "a": 4.349}, "minus_measured": {"volume": -0.07, "a": -0.009}, "volume_above_measured_percent": -0.6, "vCPU_hours": 0.061, "longest_run": "Our DFT code, HSE06 relaxation (2 atoms, 6×6×6 k-mesh, 4 steps): 6 s on 16 vCPUs (Intel Xeon)"}, {"method": "HSE06+D3", "program": "our DFT code", "values": {"volume": 10.06, "a": 4.317}, "minus_measured": {"volume": -0.29, "a": -0.041}, "volume_above_measured_percent": -2.8, "vCPU_hours": 0.37, "longest_run": "Our DFT code, HSE06+D3 relaxation (2 atoms, 6×6×6 k-mesh, 4 steps): 76 s on 16 vCPUs (Intel Xeon)"}, {"method": "HSEsol", "program": "our DFT code", "values": {"volume": 10.18, "a": 4.334}, "minus_measured": {"volume": -0.17, "a": -0.024}, "volume_above_measured_percent": -1.6, "vCPU_hours": 0.05, "longest_run": "Our DFT code, HSEsol relaxation (2 atoms, 6×6×6 k-mesh, 4 steps): 5 s on 16 vCPUs (Intel Xeon)"}, {"method": "PBE0", "program": "our DFT code", "values": {"volume": 10.28, "a": 4.348}, "minus_measured": {"volume": -0.07, "a": -0.01}, "volume_above_measured_percent": -0.7, "vCPU_hours": 0.16, "longest_run": "Our DFT code, PBE0 single point with band energies (2 atoms, 432 k-points, bands at 1 k-point): 26 s on 16 vCPUs (Intel Xeon)"}, {"method": "r²SCAN0", "program": "our DFT code", "values": {"volume": 10.2, "a": 4.337}, "minus_measured": {"volume": -0.15, "a": -0.021}, "volume_above_measured_percent": -1.4, "vCPU_hours": 0.053, "longest_run": "Our DFT code, r²SCAN0 relaxation (2 atoms, 6×6×6 k-mesh, 4 steps): 6 s on 16 vCPUs (Intel Xeon)"}, {"method": "r²SCANh", "program": "our DFT code", "values": {"volume": 10.28, "a": 4.348}, "minus_measured": {"volume": -0.07, "a": -0.01}, "volume_above_measured_percent": -0.7, "vCPU_hours": 0.06, "longest_run": "Our DFT code, r²SCANh relaxation (2 atoms, 6×6×6 k-mesh, 4 steps): 7 s on 16 vCPUs (Intel Xeon)"}], "quantum Monte Carlo and coupled clusters": [{"method": "AFQMC", "program": "Our DFT code; VASP 6.6.1", "structure_from": "r²SCAN", "calculation": "AFQMC on the volume", "qualified_as": {"volume": "in a supercell of 8 atoms, carried to the infinite crystal by the RPA"}, "uncertainty_of_the_calculation": {"volume": 0.11}, "notes": ["Our DFT code calculated the energy by auxiliary-field quantum Monte Carlo (AFQMC) at 9.35, 10.33 and 11.42 Å³ per atom, in a supercell of 8 atoms at one k-point, with a basis made from PBEsol's orbitals. VASP carried it to the infinite crystal by the random-phase approximation (RPA) on Hartree–Fock orbitals."], "values": {"volume": 10.36}, "minus_measured": {"volume": 0.01}}]}}